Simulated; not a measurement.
{"formula": "GaSb", "space_group": "F-43m", "property": "thermal conductivity of the lattice", "units": {"thermal conductivity of the lattice": "W/(m K)"}, "notes": ["Defects scatter too, so a real sample's value tends to lie below a perfect crystal's.", "The starting structure is a calculated one from the Materials Project, with 2 atoms in the primitive cell.", "A method without structure_from relaxed the crystal itself. Its time sums all of its runs on this crystal, with any search of magnetic orders. A method with structure_from starts from that ground state, whose runs its time leaves out, and so does one with relaxed_again_from, which then relaxes the crystal by its own method. Runs on elements and free atoms, which many crystals share, are mostly left out too. Machines differ, so like runs' times can differ severalfold. K-points are counted before symmetry."], "measured": [{"quantity": "thermal conductivity of the lattice", "value": 40, "conditions": "at 300 K", "source": "quoted by Toher et al., arXiv:1407.7789, 2014"}], "calculated": {"other methods": [{"method": "Slack's formula on r²SCAN's elastic constants, at 300 K", "program": "dft", "structure_from": "r²SCAN", "calculation": "Christoffel's equation for sound", "notes": ["This is Slack's formula, with a Grüneisen parameter that is only guessed from Poisson's ratio. No scattering of phonons was calculated, and it is often over twofold off."], "values": {"thermal conductivity of the lattice": 19.1}, "minus_measured": {"thermal conductivity of the lattice": -20.9}, "vCPU_hours": 0.24, "longest_run": "r²SCAN relaxation in a fixed cell for the elastic constants (2 atoms, 19×19×19 k-mesh, 3 steps): 29 s on 16 vCPUs (Intel Xeon)"}]}}